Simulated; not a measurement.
{"formula": "Co2TiSn", "space_group": "Fm-3m", "property": "formation and cohesive energy", "units": {"formation energy": "eV per atom", "cohesive energy": "eV per atom"}, "notes": ["A measured enthalpy of formation is usually for about 298 K, and from the elements in their standard states. It includes zero-point motion and the heat that the compound and its elements take up from 0 K, which a calculated formation energy leaves out.", "The measured volume is a single paper's, mostly at room temperature, and other papers' can differ from it by 1 or 2%.", "The starting structure is a measured one from the Crystallography Open Database, with 4 atoms in the primitive cell.", "Each ground state has the lowest of a few collinear magnetic orders, which needn't be the real crystal's.", "A method without structure_from relaxed the crystal itself. Its time sums all of its runs on this crystal, with any search of magnetic orders. A method with structure_from starts from that ground state, whose runs its time leaves out, and so does one with relaxed_again_from, which then relaxes the crystal by its own method. Runs on elements and free atoms, which many crystals share, are mostly left out too. Machines differ, so like runs' times can differ severalfold. K-points are counted before symmetry."], "notes_on_several_methods": [{"methods": ["r²SCAN", "r²SCAN+D3", "r²SCAN+D4", "r²SCAN, corrected for spin–orbit coupling"], "note": "Grey tin, the reference for Sn, really lies about 0.02 eV per atom below white tin, the metal (Mehl et al., arXiv:2010.07168), and r²SCAN makes that 0.13. So a metal's formation energy can be about 0.1 eV too high for each Sn atom, as our fit to measured intermetallics also finds, with a wide scatter. That changes its energy above competing phases only as far as elemental Sn is one of those competing phases."}], "measured": [{"quantity": "enthalpy of formation", "value": -0.398, "conditions": "give or take 0.021, at 298 K, by direct synthesis calorimetry, taken here to be of the form with space group Fm-3m", "source": "Yin et al., 2013"}, {"quantity": "cohesive energy", "value": 4.62, "conditions": "as an enthalpy, which we made from the first enthalpy of formation above and the elements' measured enthalpies of atomisation at 298 K", "source": "for the elements, McBride et al., NASA Glenn Coefficients for Calculating Thermodynamic Properties of Individual Species, 2002; Cox et al., CODATA Key Values for Thermodynamics, 1989", "remark": "Vibrations, and the free atoms' spin–orbit coupling, usually put such a value below the cohesive energy that is calculated without them, most of all with light or with heavy elements."}], "calculated": {"learned potentials": [{"method": "MACE-MPA-0 (a learned potential that was trained on PBE), at its own relaxed structure and not DFT's", "program": "UPET 0.3.1; MACE 0.3.16; ASE 3.30", "values": {"formation energy": -0.365}, "minus_measured": {"formation energy": 0.033}, "vCPU_hours": 0.24, "longest_run": "The learned potentials MACE-MPA-0, PET-MAD, PET-OMat and PET-OMATPES, relaxation in each (2 atoms): 41 s on 4 vCPUs (AMD EPYC)", "time_is_shared_with": ["PET-OMATPES", "PET-OMat"]}, {"method": "PET-OMat (a learned potential that was trained on PBE), at its own relaxed structure and not DFT's", "program": "UPET 0.3.1; MACE 0.3.16; ASE 3.30", "values": {"formation energy": -0.382}, "minus_measured": {"formation energy": 0.016}, "vCPU_hours": 0.24, "longest_run": "The learned potentials MACE-MPA-0, PET-MAD, PET-OMat and PET-OMATPES, relaxation in each (2 atoms): 41 s on 4 vCPUs (AMD EPYC)", "time_is_shared_with": ["PET-OMATPES", "MACE-MPA-0"]}, {"method": "PET-OMATPES (a learned potential that was trained on r²SCAN), at its own relaxed structure and not DFT's", "program": "UPET 0.3.1; MACE 0.3.16; ASE 3.30", "notes": ["In our tests against r²SCAN, PET-OMATPES's formation energies were typically 0.1 eV too low for each Co (with a scatter of 0.1)."], "values": {"formation energy": -0.391}, "minus_measured": {"formation energy": 0.007}, "vCPU_hours": 0.24, "longest_run": "The learned potentials MACE-MPA-0, PET-MAD, PET-OMat and PET-OMATPES, relaxation in each (2 atoms): 41 s on 4 vCPUs (AMD EPYC)", "time_is_shared_with": ["PET-OMat", "MACE-MPA-0"]}], "the local density approximation": [{"method": "LDA", "program": "our DFT code", "notes": ["Its PAW files were made for PBE, and in tests two programs' LDA formation energies typically differed by 0.01 eV per atom, and by 0.02 in oxides."], "values": {"formation energy": -0.421}, "minus_measured": {"formation energy": -0.023}, "volume_above_measured_percent": -6.7, "magnetic_order": "ferromagnetic", "vCPU_hours": 0.87, "longest_run": "Our DFT code, LDA single point (16 atoms, 1,024 k-points, spin-polarised): 95 s on 16 vCPUs (Intel Xeon)"}], "GGAs": [{"method": "AM05", "program": "VASP 6.6.1", "values": {"formation energy": -0.411}, "minus_measured": {"formation energy": -0.013}, "volume_above_measured_percent": -3.9, "magnetic_order": "ferromagnetic"}, {"method": "BLYP", "program": "our DFT code", "values": {"formation energy": -0.233}, "minus_measured": {"formation energy": 0.165}, "volume_above_measured_percent": 5.1, "magnetic_order": "ferromagnetic", "vCPU_hours": 0.12, "longest_run": "Our DFT code, BLYP relaxation (8 atoms, 288 k-points, spin-polarised, 7 steps): 15 s on 4 vCPUs (AMD EPYC)"}, {"method": "PBE", "program": "VASP 6.6.1", "values": {"formation energy": -0.368}, "minus_measured": {"formation energy": 0.03}, "volume_above_measured_percent": 0.7, "magnetic_order": "ferromagnetic"}, {"method": "PBE", "program": "our DFT code", "values": {"formation energy": -0.366}, "minus_measured": {"formation energy": 0.032}, "volume_above_measured_percent": 0.7, "magnetic_order": "ferromagnetic", "vCPU_hours": 0.36, "longest_run": "Our DFT code, PBE relaxation (16 atoms, 243 k-points, spin-polarised, 7 steps): 49 s on 16 vCPUs (Intel Xeon)"}, {"method": "PBEsol", "program": "our DFT code", "values": {"formation energy": -0.408}, "minus_measured": {"formation energy": -0.01}, "volume_above_measured_percent": -3.4, "magnetic_order": "ferromagnetic", "vCPU_hours": 0.29, "longest_run": "Our DFT code, PBEsol relaxation (16 atoms, 243 k-points, spin-polarised, 5 steps): 30 s on 16 vCPUs (Intel Xeon)"}, {"method": "PBEsol", "program": "VASP 6.6.1", "values": {"formation energy": -0.41}, "minus_measured": {"formation energy": -0.012}, "volume_above_measured_percent": -3.4, "magnetic_order": "ferromagnetic"}, {"method": "revPBE", "program": "our DFT code", "values": {"formation energy": -0.344}, "minus_measured": {"formation energy": 0.054}, "volume_above_measured_percent": 2.6, "magnetic_order": "ferromagnetic", "vCPU_hours": 0.12, "longest_run": "Our DFT code, revPBE relaxation (8 atoms, 360 k-points, spin-polarised, 7 steps): 16 s on 4 vCPUs (AMD EPYC)"}, {"method": "RPBE", "program": "our DFT code", "values": {"formation energy": -0.335}, "minus_measured": {"formation energy": 0.063}, "volume_above_measured_percent": 3.3, "magnetic_order": "ferromagnetic", "vCPU_hours": 0.12, "longest_run": "Our DFT code, RPBE relaxation (8 atoms, 360 k-points, spin-polarised, 7 steps): 15 s on 4 vCPUs (AMD EPYC)"}], "GGAs with dispersion forces": [{"method": "BEEF-vdW", "program": "VASP 6.6.1", "values": {"formation energy": -0.349}, "minus_measured": {"formation energy": 0.049}, "volume_above_measured_percent": 1.7, "magnetic_order": "ferromagnetic"}, {"method": "optB86b-vdW", "program": "VASP 6.6.1", "values": {"formation energy": -0.387}, "minus_measured": {"formation energy": 0.011}, "volume_above_measured_percent": -1.7, "magnetic_order": "ferromagnetic"}, {"method": "optB88-vdW", "program": "VASP 6.6.1", "values": {"formation energy": -0.361}, "minus_measured": {"formation energy": 0.037}, "volume_above_measured_percent": 0.0, "magnetic_order": "ferromagnetic"}, {"method": "PBE+D3", "program": "our DFT code", "values": {"formation energy": -0.431}, "minus_measured": {"formation energy": -0.033}, "volume_above_measured_percent": -2.9, "magnetic_order": "ferromagnetic", "vCPU_hours": 0.21, "longest_run": "Our DFT code, PBE+D3 single point (16 atoms, 392 k-points, spin-polarised): 31 s on 4 vCPUs (AMD EPYC)"}, {"method": "rev-vdW-DF2", "program": "VASP 6.6.1", "values": {"formation energy": -0.384}, "minus_measured": {"formation energy": 0.014}, "volume_above_measured_percent": -1.4, "magnetic_order": "ferromagnetic"}, {"method": "revPBE+D3", "program": "our DFT code", "values": {"formation energy": -0.464}, "minus_measured": {"formation energy": -0.066}, "volume_above_measured_percent": -4.3, "magnetic_order": "ferromagnetic", "vCPU_hours": 0.33, "longest_run": "Our DFT code, revPBE+D3 relaxation (16 atoms, 196 k-points, spin-polarised, 7 steps): 36 s on 16 vCPUs (Intel Xeon)"}, {"method": "rVV10", "program": "VASP 6.6.1", "values": {"formation energy": -0.336}, "minus_measured": {"formation energy": 0.062}, "volume_above_measured_percent": 2.0, "magnetic_order": "ferromagnetic"}, {"method": "vdW-DF-cx", "program": "VASP 6.6.1", "values": {"formation energy": -0.403}, "minus_measured": {"formation energy": -0.005}, "volume_above_measured_percent": -2.9, "magnetic_order": "ferromagnetic"}, {"method": "vdW-DF2", "program": "VASP 6.6.1", "values": {"formation energy": -0.214}, "minus_measured": {"formation energy": 0.184}, "volume_above_measured_percent": 7.5, "magnetic_order": "ferromagnetic"}, {"method": "vdW-DF3-opt2", "program": "VASP 6.6.1", "values": {"formation energy": -0.385}, "minus_measured": {"formation energy": 0.013}, "volume_above_measured_percent": -1.8, "magnetic_order": "ferromagnetic"}, {"method": "BEEF-vdW, with its ensemble's spread", "program": "VASP 6.6.1", "relaxed_again_from": "r²SCAN", "magnetic_order_of_its_ground_state": "ferromagnetic", "uncertainty_of_the_calculation": {"formation energy": 0.09}, "values": {"formation energy": -0.349}, "minus_measured": {"formation energy": 0.049}}], "meta-GGAs": [{"method": "LAK", "program": "VASP 6.6.1", "values": {"formation energy": -0.215}, "minus_measured": {"formation energy": 0.183}, "volume_above_measured_percent": 5.0, "magnetic_order": "ferrimagnetic", "notes_on_the_results": {"notes": ["Its formation energy is from ferromagnetic fcc Co (space group Fm-3m; LAK puts this form 66 meV per atom lower than hcp Co), ω-Ti (space group P6/mmm, ferrimagnetic in LAK, unlike the real metal; LAK puts this form 16 meV per atom lower than hcp Ti) and grey Sn (space group Fd-3m)."]}}, {"method": "r²SCAN", "program": "our DFT code", "values": {"formation energy": -0.373, "cohesive energy": 4.72}, "minus_measured": {"formation energy": 0.025, "cohesive energy": 0.1}, "volume_above_measured_percent": -1.0, "magnetic_order": "ferromagnetic", "vCPU_hours": 0.85, "longest_run": "Our DFT code, r²SCAN relaxation (16 atoms, 243 k-points, spin-polarised, 6 steps): 54 s on 16 vCPUs (Intel Xeon)"}, {"method": "r²SCAN", "program": "VASP 6.6.1", "values": {"formation energy": -0.372, "cohesive energy": 4.69}, "minus_measured": {"formation energy": 0.026, "cohesive energy": 0.07}, "volume_above_measured_percent": -1.0, "magnetic_order": "ferromagnetic"}, {"method": "r²SCAN", "program": "ABINIT 10.8.3", "values": {"formation energy": -0.375}, "minus_measured": {"formation energy": 0.023}, "volume_above_measured_percent": -0.6, "magnetic_order": "ferromagnetic"}, {"method": "r²SCAN+D3", "program": "our DFT code", "values": {"formation energy": -0.412}, "minus_measured": {"formation energy": -0.014}, "volume_above_measured_percent": -2.6, "magnetic_order": "ferromagnetic", "vCPU_hours": 0.28, "longest_run": "Our DFT code, r²SCAN+D3 single point (8 atoms, 864 k-points, spin-polarised): 15 s on 4 vCPUs (AMD EPYC)"}, {"method": "r²SCAN+D4", "program": "our DFT code", "values": {"formation energy": -0.395}, "minus_measured": {"formation energy": 0.003}, "volume_above_measured_percent": -1.8, "magnetic_order": "ferromagnetic", "vCPU_hours": 0.4, "longest_run": "Our DFT code, r²SCAN+D4 relaxation (8 atoms, 768 k-points, spin-polarised, 5 steps): 22 s on 16 vCPUs (Intel Xeon)"}, {"method": "r²SCAN+rVV10", "program": "our DFT code", "values": {"formation energy": -0.404, "cohesive energy": 4.99}, "minus_measured": {"formation energy": -0.006, "cohesive energy": 0.37}, "volume_above_measured_percent": -1.9, "magnetic_order": "ferromagnetic", "vCPU_hours": 0.55, "longest_run": "Our DFT code, r²SCAN+rVV10 relaxation (8 atoms, 768 k-points, spin-polarised, 5 steps): 23 s on 16 vCPUs (Intel Xeon)", "notes_on_the_results": {"notes": ["Its formation energy is from ferromagnetic fcc Co (space group Fm-3m, lower in r²SCAN+rVV10 than its usual form), ω-Ti (space group P6/mmm, lower in r²SCAN+rVV10 than its usual form) and grey Sn (space group Fd-3m)."]}}, {"method": "r²SCAN+rVV10, corrected for spin–orbit coupling", "program": "our DFT code", "structure_from": "r²SCAN+rVV10", "spin_orbit_shift_from": {"formation energy": "r²SCAN+rVV10+SOC in our DFT code", "cohesive energy": "r²SCAN+rVV10+SOC in our DFT code"}, "values": {"formation energy": -0.402}, "minus_measured": {"formation energy": -0.004}, "vCPU_hours": 0.25, "longest_run": "Our DFT code, r²SCAN+rVV10+SOC single point with density of states (4 atoms, 14×14×14 k-mesh): 56 s on 16 vCPUs (AMD EPYC)", "notes_on_the_results": {"notes": ["Its formation energy is from ferromagnetic fcc Co (space group Fm-3m, lower in r²SCAN+rVV10 than its usual form), ω-Ti (space group P6/mmm, lower in r²SCAN+rVV10 than its usual form) and grey Sn (space group Fd-3m)."]}}, {"method": "r²SCAN, corrected for spin–orbit coupling", "program": "our DFT code", "structure_from": "r²SCAN", "spin_orbit_shift_from": {"formation energy": "r²SCAN+SOC in our DFT code", "cohesive energy": "r²SCAN+SOC in our DFT code"}, "values": {"formation energy": -0.372}, "minus_measured": {"formation energy": 0.026}, "vCPU_hours": 0.52, "longest_run": "Our DFT code, r²SCAN+SOC single point with density of states (4 atoms, 14×14×14 k-mesh): 2.0 min on 16 vCPUs (Intel Xeon)"}], "hybrid functionals": [{"method": "B3LYP", "program": "our DFT code", "values": {}, "minus_measured": {}, "volume_above_measured_percent": 3.3, "magnetic_order": "ferrimagnetic", "vCPU_hours": 8.3, "longest_run": "Our DFT code, B3LYP relaxation (8 atoms, 216 k-points, spin-polarised, 4 steps): 8.1 min on 16 vCPUs (AMD EPYC)"}, {"method": "HSE06", "program": "our DFT code", "values": {"formation energy": -0.426}, "minus_measured": {"formation energy": -0.028}, "volume_above_measured_percent": 0.8, "magnetic_order": "ferrimagnetic", "vCPU_hours": 4.7, "longest_run": "Our DFT code, HSE06 single point (8 atoms, 216 k-points, spin-polarised): 4.3 min on 16 vCPUs (Intel Xeon)", "notes_on_the_results": {"notes": ["Its formation energy is from ferromagnetic fcc Co (space group Fm-3m; HSE06 puts this form 146 meV per atom lower than hcp Co), ω-Ti (space group P6/mmm, ferrimagnetic in the lowest state that our search found in HSE06, unlike the real metal; HSE06 puts this form 38 meV per atom lower than hcp Ti) and grey Sn (space group Fd-3m)."]}}, {"method": "HSE06+D3", "program": "our DFT code", "values": {"formation energy": -0.542}, "minus_measured": {"formation energy": -0.144}, "volume_above_measured_percent": -4.4, "magnetic_order": "ferromagnetic", "vCPU_hours": 5.1, "longest_run": "Our DFT code, HSE06+D3 relaxation (4 atoms, 432 k-points, spin-polarised, 4 steps): 4.2 min on 16 vCPUs (Intel Xeon)", "notes_on_the_results": {"notes": ["Its formation energy is from ferromagnetic fcc Co (space group Fm-3m; HSE06+D3 puts this form 180 meV per atom lower than hcp Co), ω-Ti (space group P6/mmm, ferrimagnetic in the lowest state that our search found in HSE06+D3, unlike the real metal; HSE06+D3 puts this form 37 meV per atom lower than hcp Ti) and grey Sn (space group Fd-3m)."]}}, {"method": "HSEsol", "program": "our DFT code", "values": {"formation energy": -0.47}, "minus_measured": {"formation energy": -0.072}, "volume_above_measured_percent": -2.8, "magnetic_order": "ferrimagnetic", "vCPU_hours": 5.0, "longest_run": "Our DFT code, HSEsol single point (8 atoms, 216 k-points, spin-polarised): 3.7 min on 16 vCPUs (AMD EPYC)", "notes_on_the_results": {"notes": ["Its formation energy is from ferromagnetic fcc Co (space group Fm-3m; HSEsol puts this form 172 meV per atom lower than hcp Co), ω-Ti (space group P6/mmm, ferrimagnetic in the lowest state that our search found in HSEsol, unlike the real metal; HSEsol puts this form 27 meV per atom lower than hcp Ti) and grey Sn (space group Fd-3m)."]}}, {"method": "PBE0", "program": "our DFT code", "values": {}, "minus_measured": {}, "volume_above_measured_percent": 0.4, "magnetic_order": "ferrimagnetic", "vCPU_hours": 11, "longest_run": "Our DFT code, PBE0 single point (8 atoms, 216 k-points, spin-polarised): 16 min on 16 vCPUs (Intel Xeon)"}, {"method": "r²SCAN0", "program": "our DFT code", "values": {}, "minus_measured": {}, "volume_above_measured_percent": 1.5, "magnetic_order": "ferrimagnetic", "vCPU_hours": 14, "longest_run": "Our DFT code, r²SCAN0 relaxation (8 atoms, 216 k-points, spin-polarised, 4 steps): 11 min on 16 vCPUs (AMD EPYC)", "notes_on_the_results": {"notes": ["Its formation energy is from hcp Co (space group P6_3/mmc, antiferromagnetic in the lowest state that our search found in r²SCAN0, unlike the real metal), ω-Ti (space group P6/mmm; r²SCAN0 puts this form 25 meV per atom lower than hcp Ti) and grey Sn (space group Fd-3m)."]}}, {"method": "r²SCANh", "program": "our DFT code", "values": {}, "minus_measured": {}, "volume_above_measured_percent": -0.5, "magnetic_order": "ferromagnetic", "vCPU_hours": 7.1, "longest_run": "Our DFT code, r²SCANh relaxation (8 atoms, 216 k-points, spin-polarised, 4 steps): 5.3 min on 16 vCPUs (AMD EPYC)"}, {"method": "HSE06, corrected for spin–orbit coupling", "program": "our DFT code", "structure_from": "HSE06", "spin_orbit_shift_from": {"formation energy": "r²SCAN+SOC in our DFT code"}, "values": {"formation energy": -0.425}, "minus_measured": {"formation energy": -0.027}, "vCPU_hours": 0.45, "longest_run": "Our DFT code, r²SCAN+SOC single point with density of states (4 atoms, 14×14×14 k-mesh): 1.7 min on 16 vCPUs (Intel Xeon)", "notes_on_the_results": {"notes": ["Its formation energy is from ferromagnetic fcc Co (space group Fm-3m; HSE06 puts this form 146 meV per atom lower than hcp Co), ω-Ti (space group P6/mmm, ferrimagnetic in the lowest state that our search found in HSE06, unlike the real metal; HSE06 puts this form 38 meV per atom lower than hcp Ti) and grey Sn (space group Fd-3m)."]}}], "the RPA": [{"method": "RPA", "program": "VASP 6.6.1", "structure_from": "r²SCAN", "magnetic_order_of_its_ground_state": "ferromagnetic", "qualified_as": {"formation energy": "from ferromagnetic hcp Co, hcp Ti and white Sn"}, "uncertainty_of_the_calculation": {"formation energy": 0.05, "cohesive energy": 0.34}, "notes": ["In our two tests on magnetic alloys the RPA was no surer than r²SCAN: both came within 0.02 eV per atom of CoPt's measured formation enthalpy, and bound FePt about 0.1 too strongly.", "The RPA's orbitals, r²SCAN's and not PBEsol's, were chosen here partly because they matched measured energies and volumes slightly better, in tests that may have included this crystal."], "values": {"formation energy": -0.37, "cohesive energy": 4.45}, "minus_measured": {"formation energy": 0.03, "cohesive energy": -0.17}}]}, "without_a_value": [{"methods": ["PBE+U in our DFT code"], "why": "Our set-up doesn't run it: PBE+U's Hubbard U and elements' energies were fitted to oxides, and don't hold in an alloy."}, {"methods": ["SCAN in VASP"], "why": "Our set-up doesn't run it."}, {"methods": ["revTPSS in VASP"], "why": "Our set-up doesn't run it."}, {"methods": ["MS2 in VASP"], "why": "It gave no result. It was stopped before it finished."}, {"methods": ["r²SCAN-L in VASP"], "why": "Our set-up doesn't run it."}, {"methods": ["OFR2 in VASP"], "why": "It gave no result. The electrons did not reach self-consistency."}, {"methods": ["AFQMC on cohesion, on r²SCAN in our DFT code"], "why": "Our set-up doesn't run it: As it's set up here, AFQMC walks closed shells at one k-point, so it takes only an insulator without moments, and this crystal isn't one."}, {"methods": ["diffusion Monte Carlo on cohesion, on r²SCAN in our DFT code"], "why": "Our set-up doesn't run it: As it's set up here, diffusion Monte Carlo takes only an insulator without moments, and this crystal isn't one."}], "notes_on_the_results": {"notes_on_several_methods": [{"methods": ["r²SCAN", "r²SCAN, corrected for spin–orbit coupling"], "note": "Its formation energy is from ferromagnetic fcc Co (space group Fm-3m, lower in r²SCAN than its usual form), ω-Ti (space group P6/mmm, lower in r²SCAN than its usual form) and grey Sn (space group Fd-3m)."}]}}